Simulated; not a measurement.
{"formula": "Zr", "space_group": "P6_3/mmc", "property": "heat capacity and entropy", "units": {"heat capacity": "J/(K·mol of atoms)", "standard entropy": "J/(K·mol of atoms)"}, "notes": ["A measured heat capacity is at constant pressure, and so tends to lie above one at constant volume. It also includes any share of the spins and of the conduction electrons.", "A measured entropy includes any share of the spins and of the conduction electrons, and what expansion adds, which a value at a fixed volume leaves out.", "The starting structure is a measured one from the Crystallography Open Database, with 2 atoms in the primitive cell.", "A method without structure_from relaxed the crystal itself. Its time sums all of its runs on this crystal, with any search of magnetic orders. A method with structure_from starts from that ground state, whose runs its time leaves out, and so does one with relaxed_again_from, which then relaxes the crystal by its own method. Runs on elements and free atoms, which many crystals share, are mostly left out too. Machines differ, so like runs' times can differ severalfold. K-points are counted before symmetry."], "measured": [{"quantity": "heat capacity", "value": 25.4, "conditions": "at 298 K, from a thermochemical table", "source": "quoted by the CRC Handbook of Chemistry and Physics, 2000"}, {"quantity": "standard entropy", "value": 39, "conditions": "at 298 K, from a thermochemical table", "source": "quoted by the CRC Handbook of Chemistry and Physics, 2000"}], "calculated": {"learned potentials": [{"method": "PET-MAD, quasi-harmonic to first order, at constant pressure, on a structure that the potential relaxed and DFT didn't, at 300 K", "program": "the learned potential PET-MAD", "relaxed_again_from": "r²SCAN", "calculation": "quasi-harmonic phonons in a learned potential", "values": {"heat capacity": 24.2}, "minus_measured": {"heat capacity": -1.2}, "vCPU_hours": 0.059, "longest_run": "The learned potential PET-MAD, relaxation, and quasi-harmonic phonons in supercells (2-atom unit cell): 37 s on 4 vCPUs (AMD EPYC)"}, {"method": "PET-OMAD, quasi-harmonic to first order, at constant pressure, on a structure that the potential relaxed and DFT didn't, at 300 K", "program": "the learned potential PET-OMAD", "relaxed_again_from": "r²SCAN", "calculation": "quasi-harmonic phonons in a learned potential", "values": {"heat capacity": 24.3}, "minus_measured": {"heat capacity": -1.1}, "vCPU_hours": 0.048, "longest_run": "The learned potential PET-OMAD, relaxation, and quasi-harmonic phonons in supercells (2-atom unit cell): 30 s on 4 vCPUs (AMD EPYC)"}, {"method": "PET-OMat, quasi-harmonic to first order, at constant pressure, on a structure that the potential relaxed and DFT didn't, at 300 K", "program": "the learned potential PET-OMat", "relaxed_again_from": "r²SCAN", "calculation": "quasi-harmonic phonons in a learned potential", "values": {"heat capacity": 24.4}, "minus_measured": {"heat capacity": -1.0}, "vCPU_hours": 0.046, "longest_run": "The learned potential PET-OMat, relaxation, and quasi-harmonic phonons in supercells (2-atom unit cell): 28 s on 4 vCPUs (AMD EPYC)"}], "GGAs": [{"method": "PBEsol, quasi-harmonic to first order, at constant pressure, with the electrons' part, if any, at 300 K, on the crystal relaxed again in that", "program": "The DFT code; the learned potential PET-OMAD; the learned potential PET-MAD; the learned potential PET-OMat", "relaxed_again_from": "r²SCAN", "calculation": "quasi-harmonic phonons", "notes": ["Learned potentials only chose its wavevectors and screened its stability."], "values": {"heat capacity": 25.0}, "minus_measured": {"heat capacity": -0.4}, "vCPU_hours": 0.77, "longest_run": "PBEsol single point (12 atoms, 112 k-points): 35 s on 4 vCPUs (Intel Xeon)"}], "meta-GGAs": [{"method": "r²SCAN, quasi-harmonic to first order, at constant pressure, with the electrons' part, if any, at 300 K", "program": "The DFT code; the learned potential PET-OMAD; the learned potential PET-MAD; the learned potential PET-OMat", "structure_from": "r²SCAN", "calculation": "quasi-harmonic phonons", "notes": ["Learned potentials only chose its wavevectors and screened its stability."], "values": {"heat capacity": 24.9}, "minus_measured": {"heat capacity": -0.5}, "vCPU_hours": 1.8, "longest_run": "r²SCAN single point (12 atoms, 100 k-points): 26 s on 16 vCPUs (AMD EPYC)"}]}}